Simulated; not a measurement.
{"formula": "SiC", "space_group": "F-43m", "property": "thermal expansion", "units": {"linear thermal expansion": "10⁻⁶/K"}, "notes": ["The starting structure is a measured one from the Crystallography Open Database, with 2 atoms in the primitive cell.", "A method without structure_from relaxed the crystal itself. Its time sums all of its runs on this crystal, with any search of magnetic orders. A method with structure_from starts from that ground state, whose runs its time leaves out, and so does one with relaxed_again_from, which then relaxes the crystal by its own method. Runs on elements and free atoms, which many crystals share, are mostly left out too. Machines differ, so like runs' times can differ severalfold. K-points are counted before symmetry."], "notes_on_several_methods": [{"methods": "all", "note": "This first-order formula was chosen here over the full quasi-harmonic one because it matched measured expansions better, and this crystal may have been among those compared."}], "measured": [{"quantity": "linear thermal expansion", "value": 2.77, "conditions": "at 300 K", "source": "quoted by Adachi, Properties of Semiconductor Alloys, 2009"}], "calculated": {"learned potentials": [{"method": "PET-MAD, quasi-harmonic to first order, on a structure that the potential relaxed and DFT didn't, at 300 K", "program": "the learned potential PET-MAD", "relaxed_again_from": "r²SCAN", "calculation": "quasi-harmonic phonons in a learned potential", "values": {"linear thermal expansion": 2.68}, "minus_measured": {"linear thermal expansion": -0.09}, "vCPU_hours": 0.061, "longest_run": "The learned potential PET-MAD, relaxation, and quasi-harmonic phonons in supercells (2-atom unit cell): 42 s on 4 vCPUs (AMD EPYC)"}, {"method": "PET-OMAD, quasi-harmonic to first order, on a structure that the potential relaxed and DFT didn't, at 300 K", "program": "the learned potential PET-OMAD", "relaxed_again_from": "r²SCAN", "calculation": "quasi-harmonic phonons in a learned potential", "values": {"linear thermal expansion": 2.5}, "minus_measured": {"linear thermal expansion": -0.27}, "vCPU_hours": 0.049, "longest_run": "The learned potential PET-OMAD, relaxation, and quasi-harmonic phonons in supercells (2-atom unit cell): 32 s on 4 vCPUs (AMD EPYC)"}, {"method": "PET-OMat, quasi-harmonic to first order, on a structure that the potential relaxed and DFT didn't, at 300 K", "program": "the learned potential PET-OMat", "relaxed_again_from": "r²SCAN", "calculation": "quasi-harmonic phonons in a learned potential", "values": {"linear thermal expansion": 3.01}, "minus_measured": {"linear thermal expansion": 0.24}, "vCPU_hours": 0.049, "longest_run": "The learned potential PET-OMat, relaxation, and quasi-harmonic phonons in supercells (2-atom unit cell): 33 s on 4 vCPUs (AMD EPYC)"}], "GGAs": [{"method": "PBEsol, quasi-harmonic to first order, at 300 K, on the crystal relaxed again in that", "program": "The DFT code; the learned potential PET-OMAD; the learned potential PET-MAD; the learned potential PET-OMat", "relaxed_again_from": "r²SCAN", "calculation": "quasi-harmonic phonons", "notes": ["Learned potentials only chose its wavevectors and screened its stability."], "values": {"linear thermal expansion": 2.46}, "minus_measured": {"linear thermal expansion": -0.31}, "vCPU_hours": 0.31, "longest_run": "PBEsol single point (8 atoms, 300 k-points): 16 s on 4 vCPUs (Intel Xeon)"}], "meta-GGAs": [{"method": "r²SCAN, quasi-harmonic to first order, at 300 K", "program": "The DFT code; the learned potential PET-OMAD; the learned potential PET-MAD; the learned potential PET-OMat", "structure_from": "r²SCAN", "calculation": "quasi-harmonic phonons", "notes": ["Learned potentials only chose its wavevectors and screened its stability."], "values": {"linear thermal expansion": 2.46}, "minus_measured": {"linear thermal expansion": -0.31}, "vCPU_hours": 0.48, "longest_run": "r²SCAN single point (8 atoms, 300 k-points): 31 s on 4 vCPUs (Intel Xeon)"}]}}